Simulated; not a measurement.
{"formula": "MnNb2O6", "space_group": "Pbcn", "property": "cell", "units": {"volume": "Å³ per atom", "a": "Å", "b": "Å", "c": "Å"}, "notes": ["The measured volume is a single paper's, mostly at room temperature, and other papers' can differ from it by 1 or 2%.", "A calculated cell leaves out zero-point and thermal expansion, unless its method names them.", "The starting structure is a measured one from the Crystallography Open Database, with 36 atoms in the primitive cell.", "The ground states with a U are in r²SCAN+U (U = 1.7 eV on Mn) and PBE+U (U = 3.9 eV on Mn).", "Each ground state has the lowest of a few collinear magnetic orders, which needn't be the real crystal's.", "A method without structure_from relaxed the crystal itself. Its time sums all of its runs on this crystal, with any search of magnetic orders. A method with structure_from starts from that ground state, whose runs its time leaves out, and so does one with relaxed_again_from, which then relaxes the crystal by its own method. Runs on elements and free atoms, which many crystals share, are mostly left out too. Machines differ, so like runs' times can differ severalfold. K-points are counted before symmetry."], "caution": "Some of these results are doubtful; see the notes after them.", "measured": [{"quantity": "volume", "value": 11.73, "conditions": "at an unlisted temperature", "source": "Weitzel, Zeitschrift für Kristallographie 144, 238, 1976; COD 8103682"}, {"quantity": "a", "value": 14.424, "conditions": "at an unlisted temperature", "source": "Weitzel, Zeitschrift für Kristallographie 144, 238, 1976; COD 8103682"}, {"quantity": "b", "value": 5.761, "conditions": "at an unlisted temperature", "source": "Weitzel, Zeitschrift für Kristallographie 144, 238, 1976; COD 8103682"}, {"quantity": "c", "value": 5.084, "conditions": "at an unlisted temperature", "source": "Weitzel, Zeitschrift für Kristallographie 144, 238, 1976; COD 8103682"}], "calculated": {"the local density approximation": [{"method": "LDA", "program": "dft", "values": {"volume": 10.99, "a": 14.052, "b": 5.628, "c": 5.002}, "minus_measured": {"volume": -0.74, "a": -0.372, "b": -0.133, "c": -0.082}, "volume_above_measured_percent": -6.4, "magnetic_order": "antiferromagnetic", "vCPU_hours": 3.1, "longest_run": "LDA single point with band energies (36 atoms, 100 k-points, bands at 86 k-points, spin-polarised): 2.4 min on 16 vCPUs (Intel Xeon)"}], "GGAs": [{"method": "BLYP", "program": "dft", "values": {"volume": 12.31, "a": 14.561, "b": 5.904, "c": 5.155}, "minus_measured": {"volume": 0.58, "a": 0.137, "b": 0.143, "c": 0.071}, "volume_above_measured_percent": 4.9, "magnetic_order": "antiferromagnetic", "vCPU_hours": 2.7, "longest_run": "BLYP single point with band energies (36 atoms, 100 k-points, bands at 7 k-points, spin-polarised): 1.8 min on 16 vCPUs (Intel Xeon)"}, {"method": "PBE", "program": "dft", "values": {"volume": 11.91, "a": 14.447, "b": 5.823, "c": 5.098}, "minus_measured": {"volume": 0.18, "a": 0.023, "b": 0.062, "c": 0.014}, "volume_above_measured_percent": 1.5, "magnetic_order": "antiferromagnetic", "vCPU_hours": 4.0, "longest_run": "PBE single point with band energies (36 atoms, 100 k-points, bands at 48 k-points, spin-polarised): 4.3 min on 16 vCPUs (Intel Xeon)"}, {"method": "PBEsol", "program": "dft", "values": {"volume": 11.41, "a": 14.253, "b": 5.715, "c": 5.043}, "minus_measured": {"volume": -0.32, "a": -0.171, "b": -0.046, "c": -0.041}, "volume_above_measured_percent": -2.8, "magnetic_order": "antiferromagnetic", "vCPU_hours": 2.4, "longest_run": "PBEsol single point with band energies (36 atoms, 100 k-points, bands at 48 k-points, spin-polarised): 3.1 min on 16 vCPUs (Intel Xeon)"}, {"method": "revPBE", "program": "dft", "values": {"volume": 12.24, "a": 14.571, "b": 5.9, "c": 5.126}, "minus_measured": {"volume": 0.51, "a": 0.147, "b": 0.139, "c": 0.042}, "volume_above_measured_percent": 4.3, "magnetic_order": "antiferromagnetic", "vCPU_hours": 2.7, "longest_run": "revPBE single point (72 atoms, 12 k-points, spin-polarised, light settings): 2.2 min on 16 vCPUs (Intel Xeon)"}, {"method": "RPBE", "program": "dft", "values": {"volume": 12.35, "a": 14.612, "b": 5.926, "c": 5.136}, "minus_measured": {"volume": 0.62, "a": 0.188, "b": 0.165, "c": 0.052}, "volume_above_measured_percent": 5.3, "magnetic_order": "antiferromagnetic", "vCPU_hours": 2.6, "longest_run": "RPBE single point with band energies (36 atoms, 100 k-points, bands at 16 k-points, spin-polarised): 96 s on 16 vCPUs (Intel Xeon)"}], "GGAs with dispersion forces": [{"method": "PBE+D3", "program": "dft", "caution": "Some of these results are doubtful; see the notes after them.", "values": {"volume": 11.72, "a": 14.379, "b": 5.779, "c": 5.076}, "minus_measured": {"volume": -0.01, "a": -0.045, "b": 0.018, "c": -0.008}, "volume_above_measured_percent": -0.2, "magnetic_order": "antiferromagnetic", "vCPU_hours": 2.1, "longest_run": "PBE+D3 single point with band energies (36 atoms, 100 k-points, bands at 48 k-points, spin-polarised): 1.7 min on 16 vCPUs (Intel Xeon)"}, {"method": "revPBE+D3", "program": "dft", "caution": "Some of these results are doubtful; see the notes after them.", "values": {"volume": 11.71, "a": 14.372, "b": 5.78, "c": 5.073}, "minus_measured": {"volume": -0.02, "a": -0.052, "b": 0.019, "c": -0.011}, "volume_above_measured_percent": -0.2, "magnetic_order": "antiferromagnetic", "vCPU_hours": 2.9, "longest_run": "revPBE+D3 single point with band energies (36 atoms, 100 k-points, bands at 30 k-points, spin-polarised): 2.4 min on 16 vCPUs (Intel Xeon)"}], "meta-GGAs": [{"method": "r²SCAN", "program": "dft", "values": {"volume": 11.69, "a": 14.393, "b": 5.767, "c": 5.07}, "minus_measured": {"volume": -0.04, "a": -0.031, "b": 0.006, "c": -0.014}, "volume_above_measured_percent": -0.4, "magnetic_order": "antiferromagnetic", "vCPU_hours": 3.6, "longest_run": "r²SCAN single point (36 atoms, 100 k-points, spin-polarised): 3.3 min on 16 vCPUs (Intel Xeon)"}, {"method": "r²SCAN+D3", "program": "dft", "caution": "Some of these results are doubtful; see the notes after them.", "values": {"volume": 11.62, "a": 14.38, "b": 5.748, "c": 5.06}, "minus_measured": {"volume": -0.11, "a": -0.044, "b": -0.013, "c": -0.024}, "volume_above_measured_percent": -1.0, "magnetic_order": "antiferromagnetic", "vCPU_hours": 2.8, "longest_run": "r²SCAN+D3 single point (72 atoms, 12 k-points, spin-polarised, light settings): 84 s on 16 vCPUs (Intel Xeon)"}, {"method": "r²SCAN+D4", "program": "dft", "values": {"volume": 11.6, "a": 14.365, "b": 5.747, "c": 5.059}, "minus_measured": {"volume": -0.13, "a": -0.059, "b": -0.014, "c": -0.025}, "volume_above_measured_percent": -1.1, "magnetic_order": "antiferromagnetic", "vCPU_hours": 2.4, "longest_run": "r²SCAN+D4 single point with band energies (36 atoms, 100 k-points, bands at 48 k-points, spin-polarised): 1.9 min on 16 vCPUs (AMD EPYC)"}, {"method": "r²SCAN+rVV10", "program": "dft", "values": {"volume": 11.56, "a": 14.349, "b": 5.737, "c": 5.057}, "minus_measured": {"volume": -0.17, "a": -0.075, "b": -0.024, "c": -0.027}, "volume_above_measured_percent": -1.5, "magnetic_order": "antiferromagnetic", "vCPU_hours": 3.0, "longest_run": "r²SCAN+rVV10 single point (36 atoms, 100 k-points, spin-polarised): 1.7 min on 16 vCPUs (Intel Xeon)"}], "functionals with a Hubbard U": [{"method": "PBE+U", "program": "dft", "values": {"volume": 12.22, "a": 14.606, "b": 5.879, "c": 5.122}, "minus_measured": {"volume": 0.49, "a": 0.182, "b": 0.118, "c": 0.038}, "volume_above_measured_percent": 4.1, "magnetic_order": "antiferromagnetic", "vCPU_hours": 3.6, "longest_run": "PBE+U single point (36 atoms, 100 k-points, spin-polarised): 2.1 min on 16 vCPUs (Intel Xeon)"}, {"method": "r²SCAN+U", "program": "dft", "values": {"volume": 11.81, "a": 14.459, "b": 5.786, "c": 5.08}, "minus_measured": {"volume": 0.08, "a": 0.035, "b": 0.025, "c": -0.004}, "volume_above_measured_percent": 0.6, "magnetic_order": "antiferromagnetic", "vCPU_hours": 5.0, "longest_run": "r²SCAN+U single point with band energies (72 atoms, 48 k-points, bands at 26 k-points, spin-polarised): 6.3 min on 16 vCPUs (Intel Xeon)"}], "hybrid functionals": [{"method": "B3LYP", "program": "dft", "values": {"volume": 12.08, "a": 14.518, "b": 5.856, "c": 5.117}, "minus_measured": {"volume": 0.35, "a": 0.094, "b": 0.095, "c": 0.033}, "volume_above_measured_percent": 3.0, "magnetic_order": "antiferromagnetic", "vCPU_hours": 16, "longest_run": "B3LYP relaxation (36 atoms, 18 k-points, spin-polarised, 6 steps): 14 min on 16 vCPUs (Intel Xeon)"}, {"method": "HSE06", "program": "dft", "values": {"volume": 11.76, "a": 14.447, "b": 5.785, "c": 5.066}, "minus_measured": {"volume": 0.03, "a": 0.023, "b": 0.024, "c": -0.018}, "volume_above_measured_percent": 0.2, "magnetic_order": "antiferromagnetic", "vCPU_hours": 12, "longest_run": "HSE06 single point (36 atoms, 18 k-points, spin-polarised): 9.2 min on 16 vCPUs (Intel Xeon)"}, {"method": "HSE06+D3", "program": "dft", "caution": "Some of these results are doubtful; see the notes after them.", "values": {"volume": 11.48, "a": 14.35, "b": 5.72, "c": 5.034}, "minus_measured": {"volume": -0.25, "a": -0.074, "b": -0.041, "c": -0.05}, "volume_above_measured_percent": -2.2, "magnetic_order": "antiferromagnetic", "vCPU_hours": 19, "longest_run": "HSE06+D3 single point (36 atoms, 18 k-points, spin-polarised): 17 min on 16 vCPUs (Intel Xeon)"}, {"method": "HSEsol", "program": "dft", "values": {"volume": 11.45, "a": 14.335, "b": 5.718, "c": 5.029}, "minus_measured": {"volume": -0.28, "a": -0.089, "b": -0.043, "c": -0.055}, "volume_above_measured_percent": -2.4, "magnetic_order": "antiferromagnetic", "vCPU_hours": 35, "longest_run": "HSEsol relaxation (36 atoms, 18 k-points, spin-polarised, 7 steps): 46 min on 16 vCPUs (Intel Xeon)"}, {"method": "PBE0", "program": "dft", "values": {"volume": 11.76, "a": 14.447, "b": 5.784, "c": 5.066}, "minus_measured": {"volume": 0.03, "a": 0.023, "b": 0.023, "c": -0.018}, "volume_above_measured_percent": 0.2, "magnetic_order": "antiferromagnetic", "vCPU_hours": 14, "longest_run": "PBE0 single point (36 atoms, 18 k-points, spin-polarised): 19 min on 16 vCPUs (Intel Xeon)"}, {"method": "r²SCAN0", "program": "dft", "values": {"volume": 11.62, "a": 14.411, "b": 5.747, "c": 5.052}, "minus_measured": {"volume": -0.11, "a": -0.013, "b": -0.014, "c": -0.032}, "volume_above_measured_percent": -1.0, "magnetic_order": "antiferromagnetic, undecided", "vCPU_hours": 13, "longest_run": "r²SCAN0 relaxation (36 atoms, 18 k-points, spin-polarised, 6 steps): 11 min on 16 vCPUs (Intel Xeon)"}, {"method": "r²SCANh", "program": "dft", "values": {"volume": 11.68, "a": 14.411, "b": 5.762, "c": 5.063}, "minus_measured": {"volume": -0.05, "a": -0.013, "b": 0.001, "c": -0.021}, "volume_above_measured_percent": -0.5, "magnetic_order": "antiferromagnetic", "vCPU_hours": 14, "longest_run": "r²SCANh single point (36 atoms, 18 k-points, spin-polarised): 8.1 min on 16 vCPUs (Intel Xeon)"}]}, "notes_on_the_results": {"notes_on_several_methods": [{"methods": ["PBE+D3", "revPBE+D3", "r²SCAN+D3", "HSE06+D3"], "note": "D3's coefficients change steeply with this crystal's size, which may have given it a false cell, energy, modulus or magnetic order."}]}}